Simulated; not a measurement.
{"formula": "Cu3Au", "space_group": "Pm-3m", "property": "formation and cohesive energy", "units": {"formation energy": "eV per atom", "cohesive energy": "eV per atom"}, "notes": ["A measured enthalpy of formation is usually for about 298 K, and from the elements in their standard states. It includes zero-point motion and the heat that the compound and its elements take up from 0 K, which a calculated formation energy leaves out.", "The measured volume is a single paper's, mostly at room temperature, and other papers' can differ from it by 1 or 2%.", "The starting structure is a measured one from the Crystallography Open Database, with 4 atoms in the primitive cell.", "It also exists as a random alloy. This is the ordered form, which has the same cubic axes.", "A method without structure_from relaxed the crystal itself. Its time sums all of its runs on this crystal, with any search of magnetic orders. A method with structure_from starts from that ground state, whose runs its time leaves out, and so does one with relaxed_again_from, which then relaxes the crystal by its own method. Runs on elements and free atoms, which many crystals share, are mostly left out too. Machines differ, so like runs' times can differ severalfold. K-points are counted before symmetry."], "measured": [{"quantity": "enthalpy of formation", "value": -0.074, "conditions": "taken here to be of the form with space group Pm-3m", "source": "quoted by Ozoliņš et al., arXiv:cond-mat/9710225, 1997"}, {"quantity": "cohesive energy", "value": 3.65, "conditions": "as an enthalpy, which we made from the first enthalpy of formation above and the elements' measured enthalpies of atomisation at 298 K", "source": "for the elements, Cox et al., CODATA Key Values for Thermodynamics, 1989; Li, A Compendium of Geochemistry, 2000, Table I-2, mostly from the NBS tables of 1982", "remark": "Vibrations, and the free atoms' spin–orbit coupling, usually put such a value below the cohesive energy that is calculated without them, most of all with light or with heavy elements."}], "calculated": {"the local density approximation": [{"method": "LDA", "program": "our DFT code", "notes": ["Its PAW files were made for PBE, and in tests two programs' LDA formation energies typically differed by 0.01 eV per atom, and by 0.02 in oxides."], "values": {"formation energy": -0.043}, "minus_measured": {"formation energy": 0.031}, "volume_above_measured_percent": -5.4, "vCPU_hours": 0.044, "longest_run": "Our DFT code, LDA relaxation (4 atoms, 4,394 k-points, 2 steps): 8 s on 4 vCPUs (AMD EPYC)"}], "GGAs": [{"method": "AM05", "program": "VASP 6.6.1", "values": {"formation energy": -0.047}, "minus_measured": {"formation energy": 0.027}, "volume_above_measured_percent": -2.3}, {"method": "BLYP", "program": "our DFT code", "values": {"formation energy": -0.039}, "minus_measured": {"formation energy": 0.035}, "volume_above_measured_percent": 10.3, "vCPU_hours": 0.042, "longest_run": "Our DFT code, BLYP relaxation (4 atoms, 3,456 k-points, 5 steps): 8 s on 4 vCPUs (AMD EPYC)"}, {"method": "PBE", "program": "our DFT code", "values": {"formation energy": -0.04}, "minus_measured": {"formation energy": 0.034}, "volume_above_measured_percent": 3.3, "vCPU_hours": 0.043, "longest_run": "Our DFT code, PBE relaxation (4 atoms, 4,000 k-points, 5 steps): 10 s on 4 vCPUs (AMD EPYC)"}, {"method": "PBEsol", "program": "our DFT code", "values": {"formation energy": -0.043}, "minus_measured": {"formation energy": 0.031}, "volume_above_measured_percent": -2.2, "vCPU_hours": 0.044, "longest_run": "Our DFT code, PBEsol relaxation (4 atoms, 4,394 k-points, 4 steps): 9 s on 4 vCPUs (AMD EPYC)"}, {"method": "revPBE", "program": "our DFT code", "values": {"formation energy": -0.042}, "minus_measured": {"formation energy": 0.032}, "volume_above_measured_percent": 5.7, "vCPU_hours": 0.043, "longest_run": "Our DFT code, revPBE relaxation (4 atoms, 686 k-points, 5 steps): 8 s on 4 vCPUs (AMD EPYC)"}, {"method": "RPBE", "program": "our DFT code", "values": {"formation energy": -0.044}, "minus_measured": {"formation energy": 0.03}, "volume_above_measured_percent": 6.7, "vCPU_hours": 0.043, "longest_run": "Our DFT code, RPBE relaxation (4 atoms, 3,456 k-points, 5 steps): 9 s on 4 vCPUs (AMD EPYC)"}], "GGAs with dispersion forces": [{"method": "BEEF-vdW", "program": "VASP 6.6.1", "values": {"formation energy": -0.027}, "minus_measured": {"formation energy": 0.047}, "volume_above_measured_percent": 6.8}, {"method": "optB86b-vdW", "program": "VASP 6.6.1", "values": {"formation energy": -0.044}, "minus_measured": {"formation energy": 0.03}, "volume_above_measured_percent": 0.9}, {"method": "optB88-vdW", "program": "VASP 6.6.1", "values": {"formation energy": -0.044}, "minus_measured": {"formation energy": 0.03}, "volume_above_measured_percent": 3.5}, {"method": "PBE+D3", "program": "our DFT code", "values": {"formation energy": -0.032}, "minus_measured": {"formation energy": 0.042}, "volume_above_measured_percent": -1.7, "vCPU_hours": 0.047, "longest_run": "Our DFT code, PBE+D3 relaxation (4 atoms, 4,394 k-points, 5 steps): 10 s on 4 vCPUs (AMD EPYC)"}, {"method": "rev-vdW-DF2", "program": "VASP 6.6.1", "values": {"formation energy": -0.044}, "minus_measured": {"formation energy": 0.03}, "volume_above_measured_percent": 1.5}, {"method": "revPBE+D3", "program": "our DFT code", "values": {"formation energy": -0.024}, "minus_measured": {"formation energy": 0.05}, "volume_above_measured_percent": -4.0, "vCPU_hours": 0.046, "longest_run": "Our DFT code, revPBE+D3 relaxation (4 atoms, 4,394 k-points, 2 steps): 9 s on 4 vCPUs (AMD EPYC)"}, {"method": "rVV10", "program": "VASP 6.6.1", "values": {"formation energy": -0.024}, "minus_measured": {"formation energy": 0.05}, "volume_above_measured_percent": 5.6}, {"method": "vdW-DF-cx", "program": "VASP 6.6.1", "values": {"formation energy": -0.046}, "minus_measured": {"formation energy": 0.028}, "volume_above_measured_percent": -0.9}, {"method": "vdW-DF2", "program": "VASP 6.6.1", "values": {"formation energy": -0.023}, "minus_measured": {"formation energy": 0.051}, "volume_above_measured_percent": 15.4}, {"method": "vdW-DF3-opt2", "program": "VASP 6.6.1", "values": {"formation energy": -0.044}, "minus_measured": {"formation energy": 0.03}, "volume_above_measured_percent": 1.0}], "meta-GGAs": [{"method": "LAK", "program": "VASP 6.6.1", "values": {"formation energy": -0.029}, "minus_measured": {"formation energy": 0.045}, "volume_above_measured_percent": 6.4}, {"method": "MS2", "program": "VASP 6.6.1", "values": {"formation energy": -0.046}, "minus_measured": {"formation energy": 0.028}, "volume_above_measured_percent": -2.4}, {"method": "OFR2", "program": "VASP 6.6.1", "notes": ["In our tests this functional took one or more elements, which it isn't run on, to energies that seem too low by over 0.1 eV per atom. A compound could do the same."], "values": {"formation energy": -0.04}, "minus_measured": {"formation energy": 0.034}, "volume_above_measured_percent": -2.0}, {"method": "revTPSS", "program": "VASP 6.6.1", "notes": ["In our tests this functional took one or more elements, which it isn't run on, to energies that seem too low by over 0.1 eV per atom. A compound could do the same."], "values": {"formation energy": -0.031}, "minus_measured": {"formation energy": 0.043}, "volume_above_measured_percent": -2.5}, {"method": "r²SCAN", "program": "our DFT code", "values": {"formation energy": -0.041, "cohesive energy": 3.82}, "minus_measured": {"formation energy": 0.033, "cohesive energy": 0.17}, "volume_above_measured_percent": -0.4, "vCPU_hours": 0.057, "longest_run": "Our DFT code, r²SCAN relaxation (4 atoms, 4,394 k-points, 4 steps): 12 s on 4 vCPUs (AMD EPYC)"}, {"method": "r²SCAN", "program": "VASP 6.6.1", "values": {"formation energy": -0.04, "cohesive energy": 3.81}, "minus_measured": {"formation energy": 0.034, "cohesive energy": 0.16}, "volume_above_measured_percent": -0.6}, {"method": "r²SCAN+D3", "program": "our DFT code", "values": {"formation energy": -0.037}, "minus_measured": {"formation energy": 0.037}, "volume_above_measured_percent": -2.6, "vCPU_hours": 0.05, "longest_run": "Our DFT code, r²SCAN+D3 relaxation (4 atoms, 4,394 k-points, 4 steps): 10 s on 4 vCPUs (AMD EPYC)"}, {"method": "r²SCAN+D4", "program": "our DFT code", "values": {"formation energy": -0.034}, "minus_measured": {"formation energy": 0.04}, "volume_above_measured_percent": -1.6, "vCPU_hours": 0.048, "longest_run": "Our DFT code, r²SCAN+D4 relaxation (4 atoms, 4,394 k-points, 5 steps): 11 s on 4 vCPUs (AMD EPYC)"}, {"method": "r²SCAN+rVV10", "program": "our DFT code", "values": {"formation energy": -0.04, "cohesive energy": 4.09}, "minus_measured": {"formation energy": 0.034, "cohesive energy": 0.44}, "volume_above_measured_percent": -1.8, "vCPU_hours": 0.07, "longest_run": "Our DFT code, r²SCAN+rVV10 single point with density of states (4 atoms, 2,916 k-points): 10 s on 4 vCPUs (AMD EPYC)"}, {"method": "SCAN", "program": "VASP 6.6.1", "values": {"formation energy": -0.087}, "minus_measured": {"formation energy": -0.013}, "volume_above_measured_percent": -2.1}, {"method": "r²SCAN+rVV10, corrected for spin–orbit coupling", "program": "our DFT code", "structure_from": "r²SCAN+rVV10", "spin_orbit_shift_from": {"formation energy": "r²SCAN+rVV10+SOC in our DFT code"}, "values": {"formation energy": -0.053}, "minus_measured": {"formation energy": 0.021}, "vCPU_hours": 0.044, "longest_run": "Our DFT code, r²SCAN+rVV10+SOC single point with density of states (4 atoms, 2,916 k-points): 10 s on 16 vCPUs (Intel Xeon)"}, {"method": "r²SCAN, corrected for spin–orbit coupling", "program": "our DFT code", "structure_from": "r²SCAN", "spin_orbit_shift_from": {"formation energy": "r²SCAN+SOC in our DFT code"}, "values": {"formation energy": -0.054}, "minus_measured": {"formation energy": 0.02}, "vCPU_hours": 0.098, "longest_run": "Our DFT code, r²SCAN+SOC single point with density of states (4 atoms, 2,916 k-points): 22 s on 16 vCPUs (Intel Xeon)"}], "hybrid functionals": [{"method": "B3LYP", "program": "our DFT code", "values": {"formation energy": -0.062}, "minus_measured": {"formation energy": 0.012}, "volume_above_measured_percent": 8.5, "vCPU_hours": 0.37, "longest_run": "Our DFT code, B3LYP relaxation (4 atoms, 500 k-points, 5 steps): 72 s on 16 vCPUs (AMD EPYC)"}, {"method": "HSE06", "program": "our DFT code", "values": {"formation energy": -0.071}, "minus_measured": {"formation energy": 0.003}, "volume_above_measured_percent": 2.5, "vCPU_hours": 0.35, "longest_run": "Our DFT code, HSE06 relaxation (4 atoms, 500 k-points, 4 steps): 63 s on 16 vCPUs (AMD EPYC)"}, {"method": "HSE06+D3", "program": "our DFT code", "values": {"formation energy": -0.062}, "minus_measured": {"formation energy": 0.012}, "volume_above_measured_percent": -3.7, "vCPU_hours": 0.51, "longest_run": "Our DFT code, HSE06+D3 relaxation (4 atoms, 500 k-points, 4 steps): 1.7 min on 16 vCPUs (Intel Xeon)"}, {"method": "HSEsol", "program": "our DFT code", "values": {"formation energy": -0.07}, "minus_measured": {"formation energy": 0.004}, "volume_above_measured_percent": -1.4, "vCPU_hours": 0.7, "longest_run": "Our DFT code, HSEsol relaxation (4 atoms, 500 k-points, 4 steps): 2.4 min on 16 vCPUs (Intel Xeon)"}, {"method": "PBE0", "program": "our DFT code", "values": {"formation energy": -0.068}, "minus_measured": {"formation energy": 0.006}, "volume_above_measured_percent": 2.4, "vCPU_hours": 0.48, "longest_run": "Our DFT code, PBE0 relaxation (4 atoms, 500 k-points, 4 steps): 96 s on 16 vCPUs (AMD EPYC)"}, {"method": "r²SCAN0", "program": "our DFT code", "values": {"formation energy": -0.076}, "minus_measured": {"formation energy": -0.002}, "volume_above_measured_percent": 0.2, "vCPU_hours": 0.45, "longest_run": "Our DFT code, r²SCAN0 relaxation (4 atoms, 500 k-points, 4 steps): 90 s on 16 vCPUs (Intel Xeon)"}, {"method": "r²SCANh", "program": "our DFT code", "values": {"formation energy": -0.056}, "minus_measured": {"formation energy": 0.018}, "volume_above_measured_percent": -0.3, "vCPU_hours": 0.75, "longest_run": "Our DFT code, r²SCANh relaxation (4 atoms, 500 k-points, 3 steps): 2.6 min on 16 vCPUs (Intel Xeon)"}, {"method": "HSE06, corrected for spin–orbit coupling", "program": "our DFT code", "structure_from": "HSE06", "spin_orbit_shift_from": {"formation energy": "r²SCAN+SOC in our DFT code"}, "values": {"formation energy": -0.082}, "minus_measured": {"formation energy": -0.008}, "vCPU_hours": 0.031, "longest_run": "Our DFT code, r²SCAN+SOC single point with density of states (4 atoms, 2,916 k-points): 7 s on 16 vCPUs (AMD EPYC)"}]}}